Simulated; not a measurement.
{"formula": "Ba5Nb4O15", "space_group": "P-3m1", "property": "permittivity and refractive index", "units": {}, "notes": ["A static permittivity can change greatly with temperature where a phonon is soft.", "The starting structure is a measured one from the Crystallography Open Database, with 24 atoms in the primitive cell.", "A method without structure_from relaxed the crystal itself. Its time sums all of its runs on this crystal, with any search of magnetic orders. A method with structure_from starts from that ground state, whose runs its time leaves out, and so does one with relaxed_again_from, which then relaxes the crystal by its own method. Runs on elements and free atoms, which many crystals share, are mostly left out too. Machines differ, so like runs' times can differ severalfold. K-points are counted before symmetry."], "notes_on_several_methods": [{"methods": ["HSE06", "HSE06+D3", "HSEsol", "PBE0", "r²SCAN0", "r²SCANh"], "note": "The force constants come from a coarser k-mesh than usual, and are corrected by the change that r²SCAN shows between the two."}], "measured": [{"quantity": "static permittivity", "value": 42, "conditions": "corrected for porosity, at room temperature, by microwave dielectric resonance, on a polycrystal", "source": "Jawahar, thesis, 2002"}], "calculated": {"the local density approximation": [{"method": "LDA", "program": "our DFT code", "structure_from": "LDA", "calculation": "the dielectric response", "values": {"static permittivity": 47.9}, "details": {"static permittivity": "a mean over directions, with 61.6 along a and 20.6 along c of the calculated P-3m1 cell"}, "minus_measured": {"static permittivity": 5.9}, "vCPU_hours": 1.9, "longest_run": "Our DFT code, LDA DFPT Γ-point phonons, permittivity and Born charges with their ground state (24 atoms, 75 k-points, 144-point k-mesh for the field's response in a reduced basis): 7.2 min on 16 vCPUs (Intel Xeon)"}], "GGAs": [{"method": "PBE", "program": "our DFT code", "structure_from": "PBE", "calculation": "the dielectric response", "values": {"static permittivity": 187}, "details": {"static permittivity": "a mean over directions, with 267 along a and 27.3 along c of the calculated P-3m1 cell"}, "minus_measured": {"static permittivity": 145}, "vCPU_hours": 2.8, "longest_run": "Our DFT code, PBE DFPT Γ-point phonons, permittivity and Born charges with their ground state (24 atoms, 75 k-points, 144-point k-mesh for the field's response in a reduced basis): 11 min on 16 vCPUs (Intel Xeon)"}, {"method": "PBEsol", "program": "our DFT code", "structure_from": "PBEsol", "calculation": "the dielectric response", "values": {"static permittivity": 64.1}, "details": {"static permittivity": "a mean over directions, with 84.6 along a and 23 along c of the calculated P-3m1 cell"}, "minus_measured": {"static permittivity": 22.1}, "vCPU_hours": 1.7, "longest_run": "Our DFT code, PBEsol DFPT Γ-point phonons, permittivity and Born charges with their ground state (24 atoms, 75 k-points, 144-point k-mesh for the field's response in a reduced basis): 6.5 min on 16 vCPUs (AMD EPYC)"}], "GGAs with dispersion forces": [{"method": "PBE+D3", "program": "our DFT code", "structure_from": "PBE+D3", "calculation": "the dielectric response", "values": {"static permittivity": 77.8}, "details": {"static permittivity": "a mean over directions, with 105 along a and 23.7 along c of the calculated P-3m1 cell"}, "minus_measured": {"static permittivity": 35.8}, "vCPU_hours": 2.2, "longest_run": "Our DFT code, PBE+D3 DFPT Γ-point phonons, permittivity and Born charges with their ground state (24 atoms, 75 k-points, 144-point k-mesh for the field's response in a reduced basis): 8.4 min on 16 vCPUs (Intel Xeon)"}, {"method": "revPBE+D3", "program": "our DFT code", "structure_from": "revPBE+D3", "calculation": "the dielectric response", "values": {"static permittivity": 83.0}, "details": {"static permittivity": "a mean over directions, with 112 along a and 24 along c of the calculated P-3m1 cell"}, "minus_measured": {"static permittivity": 41.0}, "vCPU_hours": 2.7, "longest_run": "Our DFT code, revPBE+D3 DFPT Γ-point phonons, permittivity and Born charges with their ground state (24 atoms, 75 k-points, 144-point k-mesh for the field's response in a reduced basis): 10 min on 16 vCPUs (AMD EPYC)"}], "meta-GGAs": [{"method": "r²SCAN", "program": "our DFT code", "structure_from": "r²SCAN", "calculation": "the dielectric response", "values": {"static permittivity": 73.3}, "details": {"static permittivity": "a mean over directions, with 98.9 along a and 22.1 along c of the calculated P-3m1 cell"}, "minus_measured": {"static permittivity": 31.3}, "vCPU_hours": 9.8, "longest_run": "Our DFT code, r²SCAN DFPT Γ-point phonons with their ground state (24 atoms, 144 k-points): 30 min on 16 vCPUs (AMD EPYC)"}, {"method": "r²SCAN", "program": "VASP 6.6.1", "structure_from": "r²SCAN", "calculation": "the dielectric response", "notes": ["VASP calculated the response to a field from finite fields, and the vibrations at Γ from displacements in r²SCAN, for the crystal as our DFT code relaxed it."], "values": {"static permittivity": 69.1}, "details": {"static permittivity": "a mean over directions, with 92.8 along a and 21.8 along c of the calculated P-3m1 cell"}, "minus_measured": {"static permittivity": 27.1}}, {"method": "r²SCAN+D3", "program": "our DFT code", "structure_from": "r²SCAN+D3", "calculation": "the dielectric response", "caution": "Some of these results are doubtful; see the notes after them.", "values": {"static permittivity": 58.9}, "details": {"static permittivity": "a mean over directions, with 77.9 along a and 20.9 along c of the calculated P-3m1 cell"}, "minus_measured": {"static permittivity": 16.9}, "vCPU_hours": 2.5, "longest_run": "Our DFT code, r²SCAN+D3 DFPT Γ-point phonons, permittivity and Born charges with their ground state (24 atoms, 36 k-points, 48-point k-mesh for the field's response in a reduced basis): 9.2 min on 16 vCPUs (AMD EPYC)", "notes_on_the_results": {"notes": ["The k-mesh may be coarse for the vibrations. It wasn't refined further, since a small error in their forces would change the static permittivity by under 4%."]}}, {"method": "r²SCAN+D4", "program": "our DFT code", "structure_from": "r²SCAN+D4", "calculation": "the dielectric response", "values": {"static permittivity": 64.7}, "details": {"static permittivity": "a mean over directions, with 86.4 along a and 21.4 along c of the calculated P-3m1 cell"}, "minus_measured": {"static permittivity": 22.7}, "vCPU_hours": 2.0, "longest_run": "Our DFT code, r²SCAN DFPT permittivity and Born charges with their ground state (24 atoms, 36 k-points, 48-point k-mesh for the field's response in a reduced basis): 4.0 min on 16 vCPUs (Intel Xeon)"}, {"method": "r²SCAN+rVV10", "program": "our DFT code", "structure_from": "r²SCAN+rVV10", "calculation": "the dielectric response", "values": {"static permittivity": 54.5}, "details": {"static permittivity": "a mean over directions, with 71.5 along a and 20.4 along c of the calculated P-3m1 cell"}, "minus_measured": {"static permittivity": 12.5}, "vCPU_hours": 3.2, "longest_run": "Our DFT code, r²SCAN+rVV10 finite-difference Γ-point phonons with their ground state (24 atoms, 36 k-points): 8.9 min on 16 vCPUs (AMD EPYC)"}], "hybrid functionals": [{"method": "HSE06", "program": "our DFT code", "structure_from": "HSE06", "calculation": "the dielectric response", "values": {"static permittivity": 104}, "details": {"static permittivity": "a mean over directions, with 144 along a and 24 along c of the calculated P-3m1 cell"}, "minus_measured": {"static permittivity": 62}, "vCPU_hours": 18, "longest_run": "Our DFT code, HSE06 DFPT Γ-point phonons with their ground state (24 atoms, 18 k-points): 13 min on 32 vCPUs (AMD EPYC)"}, {"method": "HSE06+D3", "program": "our DFT code", "structure_from": "HSE06+D3", "calculation": "the dielectric response", "values": {"static permittivity": 50.9}, "details": {"static permittivity": "a mean over directions, with 66.3 along a and 20.2 along c of the calculated P-3m1 cell"}, "minus_measured": {"static permittivity": 8.9}, "vCPU_hours": 16, "longest_run": "Our DFT code, HSE06+D3 DFPT Γ-point phonons with their ground state (24 atoms, 18 k-points): 22 min on 16 vCPUs (AMD EPYC)"}, {"method": "HSEsol", "program": "our DFT code", "structure_from": "HSEsol", "calculation": "the dielectric response", "values": {"static permittivity": 56.8}, "details": {"static permittivity": "a mean over directions, with 74.7 along a and 21 along c of the calculated P-3m1 cell"}, "minus_measured": {"static permittivity": 14.8}, "vCPU_hours": 15, "longest_run": "Our DFT code, HSEsol DFPT Γ-point phonons with their ground state (24 atoms, 18 k-points): 15 min on 32 vCPUs (Intel Xeon)"}, {"method": "PBE0", "program": "our DFT code", "structure_from": "PBE0", "calculation": "the dielectric response", "values": {"static permittivity": 101}, "details": {"static permittivity": "a mean over directions, with 139 along a and 23.5 along c of the calculated P-3m1 cell"}, "minus_measured": {"static permittivity": 59}, "vCPU_hours": 16, "longest_run": "Our DFT code, PBE0 DFPT Γ-point phonons with their ground state (24 atoms, 18 k-points): 14 min on 32 vCPUs (AMD EPYC)"}, {"method": "r²SCAN0", "program": "our DFT code", "structure_from": "r²SCAN0", "calculation": "the dielectric response", "values": {"static permittivity": 64.8}, "details": {"static permittivity": "a mean over directions, with 86.9 along a and 20.6 along c of the calculated P-3m1 cell"}, "minus_measured": {"static permittivity": 22.8}, "vCPU_hours": 18, "longest_run": "Our DFT code, r²SCAN0 DFPT Γ-point phonons with their ground state (24 atoms, 18 k-points): 17 min on 32 vCPUs (AMD EPYC)"}, {"method": "r²SCANh", "program": "our DFT code", "structure_from": "r²SCANh", "calculation": "the dielectric response", "values": {"static permittivity": 71.1}, "details": {"static permittivity": "a mean over directions, with 95.9 along a and 21.5 along c of the calculated P-3m1 cell"}, "minus_measured": {"static permittivity": 29.1}, "vCPU_hours": 17, "longest_run": "Our DFT code, r²SCANh DFPT Γ-point phonons with their ground state (24 atoms, 18 k-points): 16 min on 32 vCPUs (AMD EPYC)"}]}, "without_a_value": [{"methods": ["the dielectric response, on B3LYP in our DFT code"], "why": "It ran, and gave no value of this that we count. Its report says: The static permittivity is too unsure to count as a result. A polar vibration, at 15 cm⁻¹, is too near zero to tell whether the crystal would distort, since for such a vibration a real frequency under 41 cm⁻¹ can't be told from an imaginary one."}, {"methods": ["the dielectric response, on RPBE in our DFT code", "the dielectric response, on revPBE in our DFT code", "the dielectric response, on BLYP in our DFT code"], "why": "It ran, and gave no value of this that we count. Its report says: The static permittivity is too unsure to count as a result."}]}